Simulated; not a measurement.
{"formula": "Hf", "space_group": "P6_3/mmc", "property": "Sommerfeld coefficient", "units": {"Sommerfeld coefficient": "mJ/(mol K²)"}, "notes": ["A measured coefficient includes the enhancement of the electrons' mass by phonons and by spin fluctuations.", "The measured volume is a single paper's, mostly at room temperature, and other papers' can differ from it by 1 or 2%.", "A value from a ground state's bands leaves out spin–orbit coupling.", "The starting structure is a measured one from the Crystallography Open Database, with 2 atoms in the primitive cell.", "A method without structure_from relaxed the crystal itself. Its time sums all of its runs on this crystal, with any search of magnetic orders. A method with structure_from starts from that ground state, whose runs its time leaves out, and so does one with relaxed_again_from, which then relaxes the crystal by its own method. Runs on elements and free atoms, which many crystals share, are mostly left out too. Machines differ, so like runs' times can differ severalfold. K-points are counted before symmetry."], "measured": [{"quantity": "Sommerfeld coefficient", "value": 2.15, "source": "quoted by Krnel et al., Materials, 2022"}], "calculated": {"the local density approximation": [{"method": "LDA's bands alone, averaged over about 0.1 eV", "program": "our DFT code", "values": {"Sommerfeld coefficient": 1.75}, "minus_measured": {"Sommerfeld coefficient": -0.4}, "volume_above_measured_percent": -6.8, "vCPU_hours": 0.038, "longest_run": "Our DFT code, LDA relaxation (2 atoms, 6,174 k-points, 4 steps): 12 s on 4 vCPUs (AMD EPYC)"}], "GGAs": [{"method": "AM05's bands alone, averaged over about 0.1 eV", "program": "VASP 6.6.1", "values": {"Sommerfeld coefficient": 1.69}, "minus_measured": {"Sommerfeld coefficient": -0.46}, "volume_above_measured_percent": -3.3}, {"method": "BLYP's bands alone, averaged over about 0.1 eV", "program": "our DFT code", "values": {"Sommerfeld coefficient": 1.79}, "minus_measured": {"Sommerfeld coefficient": -0.36}, "volume_above_measured_percent": 3.5, "vCPU_hours": 0.047, "longest_run": "Our DFT code, BLYP relaxation (2 atoms, 5,733 k-points, 5 steps): 17 s on 4 vCPUs (AMD EPYC)"}, {"method": "PBE's bands alone, averaged over about 0.1 eV", "program": "our DFT code", "values": {"Sommerfeld coefficient": 1.7}, "minus_measured": {"Sommerfeld coefficient": -0.45}, "volume_above_measured_percent": 0.9, "vCPU_hours": 0.04, "longest_run": "Our DFT code, PBE relaxation (2 atoms, 5,733 k-points, 4 steps): 15 s on 4 vCPUs (AMD EPYC)"}, {"method": "PBEsol's bands alone, averaged over about 0.1 eV", "program": "our DFT code", "values": {"Sommerfeld coefficient": 1.69}, "minus_measured": {"Sommerfeld coefficient": -0.46}, "volume_above_measured_percent": -3.3, "vCPU_hours": 0.051, "longest_run": "Our DFT code, PBEsol relaxation (2 atoms, 5,733 k-points, 5 steps): 18 s on 4 vCPUs (AMD EPYC)"}, {"method": "revPBE's bands alone, averaged over about 0.1 eV", "program": "our DFT code", "values": {"Sommerfeld coefficient": 1.71}, "minus_measured": {"Sommerfeld coefficient": -0.44}, "volume_above_measured_percent": 2.8, "vCPU_hours": 0.04, "longest_run": "Our DFT code, revPBE relaxation (2 atoms, 5,733 k-points, 4 steps): 12 s on 4 vCPUs (AMD EPYC)"}, {"method": "RPBE's bands alone, averaged over about 0.1 eV", "program": "our DFT code", "values": {"Sommerfeld coefficient": 1.71}, "minus_measured": {"Sommerfeld coefficient": -0.44}, "volume_above_measured_percent": 3.6, "vCPU_hours": 0.051, "longest_run": "Our DFT code, RPBE relaxation (2 atoms, 5,733 k-points, 4 steps): 16 s on 4 vCPUs (AMD EPYC)"}], "GGAs with dispersion forces": [{"method": "BEEF-vdW's bands alone, averaged over about 0.1 eV", "program": "VASP 6.6.1", "values": {"Sommerfeld coefficient": 1.69}, "minus_measured": {"Sommerfeld coefficient": -0.46}, "volume_above_measured_percent": 0.7}, {"method": "optB86b-vdW's bands alone, averaged over about 0.1 eV", "program": "VASP 6.6.1", "values": {"Sommerfeld coefficient": 1.69}, "minus_measured": {"Sommerfeld coefficient": -0.46}, "volume_above_measured_percent": -2.3}, {"method": "optB88-vdW's bands alone, averaged over about 0.1 eV", "program": "VASP 6.6.1", "values": {"Sommerfeld coefficient": 1.71}, "minus_measured": {"Sommerfeld coefficient": -0.44}, "volume_above_measured_percent": -1.2}, {"method": "PBE+D3's bands alone, averaged over about 0.1 eV", "program": "our DFT code", "values": {"Sommerfeld coefficient": 1.67}, "minus_measured": {"Sommerfeld coefficient": -0.48}, "volume_above_measured_percent": -2.2, "vCPU_hours": 0.039, "longest_run": "Our DFT code, PBE+D3 relaxation (2 atoms, 5,733 k-points, 4 steps): 12 s on 4 vCPUs (AMD EPYC)"}, {"method": "rev-vdW-DF2's bands alone, averaged over about 0.1 eV", "program": "VASP 6.6.1", "values": {"Sommerfeld coefficient": 1.7}, "minus_measured": {"Sommerfeld coefficient": -0.45}, "volume_above_measured_percent": -2.1}, {"method": "revPBE+D3's bands alone, averaged over about 0.1 eV", "program": "our DFT code", "values": {"Sommerfeld coefficient": 1.64}, "minus_measured": {"Sommerfeld coefficient": -0.51}, "volume_above_measured_percent": -2.6, "vCPU_hours": 0.04, "longest_run": "Our DFT code, revPBE+D3 relaxation (2 atoms, 5,733 k-points, 4 steps): 12 s on 4 vCPUs (AMD EPYC)"}, {"method": "rVV10's bands alone, averaged over about 0.1 eV", "program": "VASP 6.6.1", "values": {"Sommerfeld coefficient": 1.73}, "minus_measured": {"Sommerfeld coefficient": -0.42}, "volume_above_measured_percent": 1.5}, {"method": "vdW-DF-cx's bands alone, averaged over about 0.1 eV", "program": "VASP 6.6.1", "values": {"Sommerfeld coefficient": 1.68}, "minus_measured": {"Sommerfeld coefficient": -0.47}, "volume_above_measured_percent": -3.3}, {"method": "vdW-DF2's bands alone, averaged over about 0.1 eV", "program": "VASP 6.6.1", "values": {"Sommerfeld coefficient": 1.77}, "minus_measured": {"Sommerfeld coefficient": -0.38}, "volume_above_measured_percent": 5.1}, {"method": "vdW-DF3-opt2's bands alone, averaged over about 0.1 eV", "program": "VASP 6.6.1", "values": {"Sommerfeld coefficient": 1.71}, "minus_measured": {"Sommerfeld coefficient": -0.44}, "volume_above_measured_percent": -2.4}], "meta-GGAs": [{"method": "LAK's bands alone, averaged over about 0.1 eV", "program": "VASP 6.6.1", "values": {"Sommerfeld coefficient": 1.37}, "minus_measured": {"Sommerfeld coefficient": -0.78}, "volume_above_measured_percent": 5.0}, {"method": "MS2's bands alone, averaged over about 0.1 eV", "program": "VASP 6.6.1", "values": {"Sommerfeld coefficient": 1.59}, "minus_measured": {"Sommerfeld coefficient": -0.56}, "volume_above_measured_percent": -3.5}, {"method": "OFR2's bands alone, averaged over about 0.1 eV", "program": "VASP 6.6.1", "values": {"Sommerfeld coefficient": 1.59}, "minus_measured": {"Sommerfeld coefficient": -0.56}, "volume_above_measured_percent": -2.3}, {"method": "revTPSS's bands alone, averaged over about 0.1 eV", "program": "VASP 6.6.1", "values": {"Sommerfeld coefficient": 1.66}, "minus_measured": {"Sommerfeld coefficient": -0.49}, "volume_above_measured_percent": -2.8}, {"method": "r²SCAN's bands alone, averaged over about 0.1 eV", "program": "our DFT code", "values": {"Sommerfeld coefficient": 1.46}, "minus_measured": {"Sommerfeld coefficient": -0.69}, "volume_above_measured_percent": 0.1, "vCPU_hours": 0.15, "longest_run": "Our DFT code, r²SCAN relaxation (2 atoms, 5,733 k-points, 4 steps): 43 s on 4 vCPUs (AMD EPYC)"}, {"method": "r²SCAN's bands alone, averaged over about 0.1 eV", "program": "VASP 6.6.1", "values": {"Sommerfeld coefficient": 1.47}, "minus_measured": {"Sommerfeld coefficient": -0.68}, "volume_above_measured_percent": -0.4}, {"method": "r²SCAN+D3's bands alone, averaged over about 0.1 eV", "program": "our DFT code", "values": {"Sommerfeld coefficient": 1.45}, "minus_measured": {"Sommerfeld coefficient": -0.7}, "volume_above_measured_percent": -1.3, "vCPU_hours": 0.1, "longest_run": "Our DFT code, r²SCAN+D3 relaxation (2 atoms, 2,560 k-points, 5 steps): 36 s on 4 vCPUs (Intel Xeon)"}, {"method": "r²SCAN+D4's bands alone, averaged over about 0.1 eV", "program": "our DFT code", "values": {"Sommerfeld coefficient": 1.46}, "minus_measured": {"Sommerfeld coefficient": -0.69}, "volume_above_measured_percent": -0.3, "vCPU_hours": 0.08, "longest_run": "Our DFT code, r²SCAN+D4 relaxation (2 atoms, 5,733 k-points, 4 steps): 29 s on 4 vCPUs (AMD EPYC)"}, {"method": "r²SCAN+rVV10's bands alone, averaged over about 0.1 eV", "program": "our DFT code", "values": {"Sommerfeld coefficient": 1.45}, "minus_measured": {"Sommerfeld coefficient": -0.7}, "volume_above_measured_percent": -1.1, "vCPU_hours": 0.1, "longest_run": "Our DFT code, r²SCAN+rVV10 relaxation (2 atoms, 2,560 k-points, 5 steps): 25 s on 4 vCPUs (AMD EPYC)"}, {"method": "SCAN's bands alone, averaged over about 0.1 eV", "program": "VASP 6.6.1", "values": {"Sommerfeld coefficient": 1.59}, "minus_measured": {"Sommerfeld coefficient": -0.56}, "volume_above_measured_percent": -3.7}]}}